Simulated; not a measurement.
{"formula": "YFeO3", "space_group": "Pnma", "property": "magnetic order and moments", "units": {}, "notes": ["A real order can be non-collinear, or repeat over a longer distance than any of the few arrangements that are calculated.", "A calculated order is given here only by its sort, so an antiferromagnetic one may have another pattern than the measured one.", "The measured volume is a single paper's, mostly at room temperature, and other papers' can differ from it by 1 or 2%.", "The starting structure is a measured one from the Crystallography Open Database, with 20 atoms in the primitive cell.", "The ground states with a U are in r²SCAN+U (U = 2.5 eV on Fe) and PBE+U (U = 3.5 eV on Fe).", "Each ground state has the lowest of a few collinear magnetic orders, which needn't be the real crystal's.", "A method without structure_from relaxed the crystal itself. Its time sums all of its runs on this crystal, with any search of magnetic orders. A method with structure_from starts from that ground state, whose runs its time leaves out, and so does one with relaxed_again_from, which then relaxes the crystal by its own method. Runs on elements and free atoms, which many crystals share, are mostly left out too. Machines differ, so like runs' times can differ severalfold. K-points are counted before symmetry."], "measured": [{"quantity": "magnetic order", "value": "antiferromagnetic", "conditions": "in a G-type pattern with slight canting", "source": "quoted by Hahn et al., arXiv:1309.3683, 2013"}], "calculated": {"the local density approximation": [{"method": "LDA, among collinear orders", "program": "our DFT code", "notes": ["The ground state's runs didn't search the filling of the open d or f shell, so a state of lower energy, perhaps with a gap, may have been missed."], "values": {"magnetic order": "ferromagnetic"}, "volume_above_measured_percent": -12.4, "vCPU_hours": 14, "longest_run": "Our DFT code, LDA single point (80 atoms, 128 k-points, spin-polarised): 12 min on 16 vCPUs (Intel Xeon)"}], "GGAs": [{"method": "BLYP, among collinear orders", "program": "our DFT code", "values": {"magnetic order": "antiferromagnetic"}, "volume_above_measured_percent": 5.4, "vCPU_hours": 8.4, "longest_run": "Our DFT code, BLYP relaxation (40 atoms, 80 k-points, spin-polarised, 12 steps): 6.1 min on 16 vCPUs (AMD EPYC)"}, {"method": "PBE, among collinear orders", "program": "VASP 6.6.1", "values": {"magnetic order": "antiferromagnetic"}, "volume_above_measured_percent": 2.1}, {"method": "PBE, among collinear orders", "program": "our DFT code", "values": {"magnetic order": "antiferromagnetic"}, "volume_above_measured_percent": 2.0, "vCPU_hours": 4.5, "longest_run": "Our DFT code, PBE relaxation (20 atoms, 180 k-points, spin-polarised, 9 steps): 3.0 min on 16 vCPUs (Intel Xeon)"}, {"method": "PBEsol, among collinear orders", "program": "our DFT code", "values": {"magnetic order": "antiferromagnetic"}, "volume_above_measured_percent": -2.1, "vCPU_hours": 22, "longest_run": "Our DFT code, PBEsol relaxation (80 atoms, 48 k-points, spin-polarised, 10 steps): 17 min on 16 vCPUs (AMD EPYC)"}, {"method": "PBEsol, among collinear orders", "program": "VASP 6.6.1", "values": {"magnetic order": "antiferromagnetic"}, "volume_above_measured_percent": -1.7}, {"method": "revPBE, among collinear orders", "program": "our DFT code", "values": {"magnetic order": "antiferromagnetic"}, "volume_above_measured_percent": 4.3, "vCPU_hours": 6.8, "longest_run": "Our DFT code, revPBE relaxation (20 atoms, 180 k-points, spin-polarised, 15 steps): 6.1 min on 16 vCPUs (Intel Xeon)"}, {"method": "RPBE, among collinear orders", "program": "our DFT code", "values": {"magnetic order": "antiferromagnetic"}, "volume_above_measured_percent": 5.1, "vCPU_hours": 4.1, "longest_run": "Our DFT code, RPBE relaxation (40 atoms, 100 k-points, spin-polarised, 11 steps): 4.1 min on 16 vCPUs (AMD EPYC)"}], "GGAs with dispersion forces": [{"method": "BEEF-vdW, among collinear orders", "program": "VASP 6.6.1", "values": {"magnetic order": "antiferromagnetic"}, "volume_above_measured_percent": 3.6}, {"method": "optB86b-vdW, among collinear orders", "program": "VASP 6.6.1", "values": {"magnetic order": "antiferromagnetic"}, "volume_above_measured_percent": -0.8}, {"method": "PBE+D3, among collinear orders", "program": "our DFT code", "values": {"magnetic order": "antiferromagnetic"}, "volume_above_measured_percent": 0.2, "vCPU_hours": 6.5, "longest_run": "Our DFT code, PBE+D3 relaxation (20 atoms, 200 k-points, spin-polarised, 10 steps): 5.0 min on 16 vCPUs (AMD EPYC)"}, {"method": "rev-vdW-DF2, among collinear orders", "program": "VASP 6.6.1", "values": {"magnetic order": "antiferromagnetic"}, "volume_above_measured_percent": 0.0}, {"method": "revPBE+D3, among collinear orders", "program": "our DFT code", "values": {"magnetic order": "antiferromagnetic"}, "volume_above_measured_percent": 0.6, "vCPU_hours": 5.4, "longest_run": "Our DFT code, revPBE+D3 relaxation (20 atoms, 180 k-points, spin-polarised, 12 steps): 4.7 min on 16 vCPUs (Intel Xeon)"}, {"method": "rVV10, among collinear orders", "program": "VASP 6.6.1", "values": {"magnetic order": "antiferromagnetic"}, "volume_above_measured_percent": 3.1}, {"method": "vdW-DF-cx, among collinear orders", "program": "VASP 6.6.1", "values": {"magnetic order": "antiferromagnetic"}, "volume_above_measured_percent": -1.2}, {"method": "vdW-DF2, among collinear orders", "program": "VASP 6.6.1", "values": {"magnetic order": "antiferromagnetic"}, "volume_above_measured_percent": 7.5}, {"method": "vdW-DF3-opt2, among collinear orders", "program": "VASP 6.6.1", "values": {"magnetic order": "antiferromagnetic"}, "volume_above_measured_percent": -0.4}], "meta-GGAs": [{"method": "LAK, among collinear orders", "program": "VASP 6.6.1", "values": {"magnetic order": "antiferromagnetic"}, "volume_above_measured_percent": 3.0}, {"method": "revTPSS, among collinear orders", "program": "VASP 6.6.1", "values": {"magnetic order": "antiferromagnetic"}, "volume_above_measured_percent": 0.3}, {"method": "r²SCAN+D3, among collinear orders", "program": "our DFT code", "values": {"magnetic order": "antiferromagnetic"}, "volume_above_measured_percent": -0.6, "vCPU_hours": 2.4, "longest_run": "Our DFT code, r²SCAN+D3 relaxation (20 atoms, 90 k-points, spin-polarised, 7 steps): 46 s on 16 vCPUs (AMD EPYC)"}, {"method": "r²SCAN+D4, among collinear orders", "program": "our DFT code", "values": {"magnetic order": "antiferromagnetic"}, "volume_above_measured_percent": -0.4, "vCPU_hours": 2.5, "longest_run": "Our DFT code, r²SCAN+D4 single point (40 atoms, 36 k-points, spin-polarised, light settings): 46 s on 16 vCPUs (AMD EPYC)"}, {"method": "r²SCAN+rVV10, among collinear orders", "program": "our DFT code", "values": {"magnetic order": "antiferromagnetic"}, "volume_above_measured_percent": -0.6, "vCPU_hours": 3.0, "longest_run": "Our DFT code, r²SCAN+rVV10 relaxation (20 atoms, 54 k-points, spin-polarised, 8 steps): 2.0 min on 16 vCPUs (Intel Xeon)"}, {"method": "r²SCAN, among collinear orders", "program": "our DFT code", "values": {"magnetic order": "antiferromagnetic"}, "volume_above_measured_percent": 0.2, "vCPU_hours": 2.8, "longest_run": "Our DFT code, r²SCAN single point with band energies (20 atoms, 180 k-points, bands at 102 k-points, spin-polarised): 69 s on 16 vCPUs (Intel Xeon)"}, {"method": "r²SCAN, among collinear orders", "program": "VASP 6.6.1", "values": {"magnetic order": "antiferromagnetic"}, "volume_above_measured_percent": 0.2}, {"method": "r²SCAN, among collinear orders", "program": "ABINIT 10.8.3", "values": {"magnetic order": "antiferromagnetic"}, "volume_above_measured_percent": 0.2}], "functionals with a Hubbard U": [{"method": "PBE+U, among collinear orders", "program": "our DFT code", "values": {"magnetic order": "antiferromagnetic"}, "volume_above_measured_percent": 3.5, "vCPU_hours": 2.5, "longest_run": "Our DFT code, PBE+U relaxation (20 atoms, 36 k-points, spin-polarised, 11 steps): 6.7 min on 4 vCPUs (AMD EPYC)"}, {"method": "r²SCAN+U, among collinear orders", "program": "our DFT code", "values": {"magnetic order": "antiferromagnetic"}, "volume_above_measured_percent": 0.9, "vCPU_hours": 2.8, "longest_run": "Our DFT code, r²SCAN+U single point (20 atoms, 54 k-points, spin-polarised): 3.4 min on 4 vCPUs (AMD EPYC)"}], "hybrid functionals": [{"method": "B3LYP, among a few collinear orders from r²SCAN's search", "program": "our DFT code", "values": {"magnetic order": "antiferromagnetic"}, "volume_above_measured_percent": 2.8, "vCPU_hours": 9.0, "longest_run": "Our DFT code, B3LYP relaxation (20 atoms, 24 k-points, spin-polarised, 6 steps): 8.8 min on 16 vCPUs (AMD EPYC)"}, {"method": "HSE06+D3, among a few collinear orders from r²SCAN's search", "program": "our DFT code", "values": {"magnetic order": "antiferromagnetic"}, "volume_above_measured_percent": -1.9, "vCPU_hours": 9.1, "longest_run": "Our DFT code, HSE06+D3 relaxation (20 atoms, 24 k-points, spin-polarised, 5 steps): 5.8 min on 16 vCPUs (Intel Xeon)"}, {"method": "HSE06, among a few collinear orders from r²SCAN's search", "program": "our DFT code", "values": {"magnetic order": "antiferromagnetic"}, "volume_above_measured_percent": 0.1, "vCPU_hours": 9.2, "longest_run": "Our DFT code, HSE06 relaxation (20 atoms, 24 k-points, spin-polarised, 5 steps): 7.7 min on 16 vCPUs (Intel Xeon)"}, {"method": "HSEsol, among a few collinear orders from r²SCAN's search", "program": "our DFT code", "values": {"magnetic order": "antiferromagnetic"}, "volume_above_measured_percent": -2.4, "vCPU_hours": 9.4, "longest_run": "Our DFT code, HSEsol relaxation (20 atoms, 24 k-points, spin-polarised, 5 steps): 7.4 min on 16 vCPUs (Intel Xeon)"}, {"method": "PBE0, among a few collinear orders from r²SCAN's search", "program": "our DFT code", "values": {"magnetic order": "antiferromagnetic"}, "volume_above_measured_percent": 0.0, "vCPU_hours": 8.4, "longest_run": "Our DFT code, PBE0 relaxation (20 atoms, 24 k-points, spin-polarised, 5 steps): 8.6 min on 16 vCPUs (AMD EPYC)"}, {"method": "r²SCAN0, among a few collinear orders from r²SCAN's search", "program": "our DFT code", "values": {"magnetic order": "antiferromagnetic"}, "volume_above_measured_percent": -1.0, "vCPU_hours": 8.4, "longest_run": "Our DFT code, r²SCAN0 relaxation (20 atoms, 24 k-points, spin-polarised, 5 steps): 5.0 min on 16 vCPUs (AMD EPYC)"}, {"method": "r²SCANh, among a few collinear orders from r²SCAN's search", "program": "our DFT code", "values": {"magnetic order": "antiferromagnetic"}, "volume_above_measured_percent": -0.2, "vCPU_hours": 7.9, "longest_run": "Our DFT code, r²SCANh relaxation (20 atoms, 24 k-points, spin-polarised, 4 steps): 6.5 min on 16 vCPUs (AMD EPYC)"}]}, "without_a_value": [{"methods": ["AM05 in VASP"], "why": "Our set-up doesn't run it."}, {"methods": ["optB88-vdW in VASP"], "why": "Our set-up doesn't run it."}, {"methods": ["SCAN in VASP"], "why": "Our set-up doesn't run it."}, {"methods": ["r²SCAN-L in VASP"], "why": "Our set-up doesn't run it."}, {"methods": ["OFR2 in VASP"], "why": "Our set-up doesn't run it."}]}